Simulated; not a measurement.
{"formula": "Li2SO4·H2O", "space_group": "P2_1", "property": "cell", "units": {"volume": "Å³ per atom", "a": "Å", "b": "Å", "c": "Å", "β": "degrees"}, "notes": ["The measured volume is a single paper's, mostly at room temperature, and other papers' can differ from it by 1 or 2%.", "A calculated cell leaves out zero-point and thermal expansion, unless its method names them.", "The starting structure is a measured one from the Crystallography Open Database, with 20 atoms in the primitive cell.", "The measured cell has been carried to the calculated one's setting, which needn't be its paper's.", "A method without structure_from relaxed the crystal itself. Its time sums all of its runs on this crystal, with any search of magnetic orders. A method with structure_from starts from that ground state, whose runs its time leaves out, and so does one with relaxed_again_from, which then relaxes the crystal by its own method. Runs on elements and free atoms, which many crystals share, are mostly left out too. Machines differ, so like runs' times can differ severalfold. K-points are counted before symmetry."], "measured": [{"quantity": "volume", "value": 10.33, "conditions": "at an unlisted temperature", "source": "Smith et al., The Journal of Chemical Physics, 1968; COD 1008190"}, {"quantity": "a", "value": 5.454, "conditions": "at an unlisted temperature", "source": "Smith et al., The Journal of Chemical Physics, 1968; COD 1008190"}, {"quantity": "b", "value": 4.857, "conditions": "at an unlisted temperature", "source": "Smith et al., The Journal of Chemical Physics, 1968; COD 1008190"}, {"quantity": "c", "value": 8.173, "conditions": "at an unlisted temperature", "source": "Smith et al., The Journal of Chemical Physics, 1968; COD 1008190"}, {"quantity": "β", "value": 107.37, "conditions": "at an unlisted temperature", "source": "Smith et al., The Journal of Chemical Physics, 1968; COD 1008190"}], "calculated": {"the local density approximation": [{"method": "LDA", "program": "our DFT code", "values": {"volume": 9.55, "a": 5.352, "b": 4.662, "c": 7.996, "β": 106.71}, "minus_measured": {"volume": -0.78, "a": -0.102, "b": -0.195, "c": -0.177, "β": -0.66}, "volume_above_measured_percent": -7.5, "vCPU_hours": 0.1, "longest_run": "Our DFT code, LDA relaxation (20 atoms, 48 k-points, 10 steps): 36 s on 4 vCPUs (AMD EPYC)"}], "GGAs": [{"method": "AM05", "program": "VASP 6.6.1", "values": {"volume": 10.67, "a": 5.55, "b": 4.865, "c": 8.259, "β": 106.82}, "minus_measured": {"volume": 0.34, "a": 0.096, "b": 0.008, "c": 0.086, "β": -0.55}, "volume_above_measured_percent": 3.3}, {"method": "BLYP", "program": "our DFT code", "values": {"volume": 11.05, "a": 5.593, "b": 4.965, "c": 8.346, "β": 107.48}, "minus_measured": {"volume": 0.72, "a": 0.139, "b": 0.108, "c": 0.173, "β": 0.11}, "volume_above_measured_percent": 7.0, "vCPU_hours": 0.14, "longest_run": "Our DFT code, BLYP relaxation (20 atoms, 48 k-points, 12 steps): 51 s on 4 vCPUs (AMD EPYC)"}, {"method": "PBE", "program": "VASP 6.6.1", "values": {"volume": 10.82, "a": 5.561, "b": 4.912, "c": 8.29, "β": 107.17}, "minus_measured": {"volume": 0.49, "a": 0.107, "b": 0.055, "c": 0.117, "β": -0.2}, "volume_above_measured_percent": 4.7}, {"method": "PBE", "program": "our DFT code", "values": {"volume": 10.82, "a": 5.561, "b": 4.912, "c": 8.288, "β": 107.18}, "minus_measured": {"volume": 0.49, "a": 0.107, "b": 0.055, "c": 0.115, "β": -0.19}, "volume_above_measured_percent": 4.7, "vCPU_hours": 0.093, "longest_run": "Our DFT code, PBE relaxation (20 atoms, 48 k-points, 8 steps): 14 s on 4 vCPUs (AMD EPYC)"}, {"method": "PBEsol", "program": "our DFT code", "values": {"volume": 10.33, "a": 5.491, "b": 4.802, "c": 8.178, "β": 106.7}, "minus_measured": {"volume": 0.0, "a": 0.037, "b": -0.055, "c": 0.005, "β": -0.67}, "volume_above_measured_percent": 0.0, "vCPU_hours": 0.076, "longest_run": "Our DFT code, PBEsol relaxation (20 atoms, 48 k-points, 7 steps): 14 s on 4 vCPUs (AMD EPYC)"}, {"method": "PBEsol", "program": "VASP 6.6.1", "values": {"volume": 10.34, "a": 5.491, "b": 4.804, "c": 8.183, "β": 106.73}, "minus_measured": {"volume": 0.01, "a": 0.037, "b": -0.053, "c": 0.01, "β": -0.64}, "volume_above_measured_percent": 0.0}, {"method": "revPBE", "program": "our DFT code", "values": {"volume": 11.46, "a": 5.67, "b": 5.022, "c": 8.432, "β": 107.35}, "minus_measured": {"volume": 1.13, "a": 0.216, "b": 0.165, "c": 0.259, "β": -0.02}, "volume_above_measured_percent": 10.9, "vCPU_hours": 0.11, "longest_run": "Our DFT code, revPBE relaxation (20 atoms, 48 k-points, 12 steps): 47 s on 4 vCPUs (AMD EPYC)"}, {"method": "RPBE", "program": "our DFT code", "values": {"volume": 11.56, "a": 5.684, "b": 5.044, "c": 8.454, "β": 107.49}, "minus_measured": {"volume": 1.23, "a": 0.23, "b": 0.187, "c": 0.281, "β": 0.12}, "volume_above_measured_percent": 11.9, "vCPU_hours": 0.14, "longest_run": "Our DFT code, RPBE relaxation (20 atoms, 48 k-points, 12 steps): 51 s on 4 vCPUs (AMD EPYC)"}], "GGAs with dispersion forces": [{"method": "BEEF-vdW", "program": "VASP 6.6.1", "values": {"volume": 10.88, "a": 5.555, "b": 4.957, "c": 8.292, "β": 107.63}, "minus_measured": {"volume": 0.55, "a": 0.101, "b": 0.1, "c": 0.119, "β": 0.26}, "volume_above_measured_percent": 5.3}, {"method": "optB86b-vdW", "program": "VASP 6.6.1", "values": {"volume": 10.27, "a": 5.466, "b": 4.819, "c": 8.153, "β": 107.04}, "minus_measured": {"volume": -0.06, "a": 0.012, "b": -0.038, "c": -0.02, "β": -0.33}, "volume_above_measured_percent": -0.6}, {"method": "optB88-vdW", "program": "VASP 6.6.1", "values": {"volume": 10.25, "a": 5.455, "b": 4.825, "c": 8.148, "β": 107.16}, "minus_measured": {"volume": -0.08, "a": 0.001, "b": -0.032, "c": -0.025, "β": -0.21}, "volume_above_measured_percent": -0.8}, {"method": "PBE+D3", "program": "our DFT code", "values": {"volume": 10.2, "a": 5.453, "b": 4.807, "c": 8.137, "β": 107.06}, "minus_measured": {"volume": -0.13, "a": -0.001, "b": -0.05, "c": -0.036, "β": -0.31}, "volume_above_measured_percent": -1.3, "vCPU_hours": 0.11, "longest_run": "Our DFT code, PBE+D3 relaxation (20 atoms, 48 k-points, 12 steps): 44 s on 4 vCPUs (AMD EPYC)"}, {"method": "rev-vdW-DF2", "program": "VASP 6.6.1", "values": {"volume": 10.33, "a": 5.476, "b": 4.832, "c": 8.171, "β": 107.06}, "minus_measured": {"volume": 0.0, "a": 0.022, "b": -0.025, "c": -0.002, "β": -0.31}, "volume_above_measured_percent": 0.0}, {"method": "revPBE+D3", "program": "our DFT code", "values": {"volume": 9.97, "a": 5.401, "b": 4.788, "c": 8.038, "β": 106.34}, "minus_measured": {"volume": -0.36, "a": -0.053, "b": -0.069, "c": -0.135, "β": -1.03}, "volume_above_measured_percent": -3.5, "vCPU_hours": 0.22, "longest_run": "Our DFT code, revPBE+D3 relaxation (20 atoms, 48 k-points, 16 steps): 2.5 min on 4 vCPUs (AMD EPYC)"}, {"method": "rVV10", "program": "VASP 6.6.1", "values": {"volume": 10.24, "a": 5.451, "b": 4.82, "c": 8.151, "β": 107.04}, "minus_measured": {"volume": -0.09, "a": -0.003, "b": -0.037, "c": -0.022, "β": -0.33}, "volume_above_measured_percent": -0.9}, {"method": "vdW-DF-cx", "program": "VASP 6.6.1", "values": {"volume": 10.51, "a": 5.519, "b": 4.847, "c": 8.216, "β": 106.94}, "minus_measured": {"volume": 0.18, "a": 0.065, "b": -0.01, "c": 0.043, "β": -0.43}, "volume_above_measured_percent": 1.7}, {"method": "vdW-DF2", "program": "VASP 6.6.1", "values": {"volume": 10.66, "a": 5.512, "b": 4.918, "c": 8.252, "β": 107.57}, "minus_measured": {"volume": 0.33, "a": 0.058, "b": 0.061, "c": 0.079, "β": 0.2}, "volume_above_measured_percent": 3.2}, {"method": "vdW-DF3-opt2", "program": "VASP 6.6.1", "values": {"volume": 10.19, "a": 5.452, "b": 4.807, "c": 8.136, "β": 107.02}, "minus_measured": {"volume": -0.14, "a": -0.002, "b": -0.05, "c": -0.037, "β": -0.35}, "volume_above_measured_percent": -1.3}], "meta-GGAs": [{"method": "LAK", "program": "VASP 6.6.1", "values": {"volume": 10.05, "a": 5.417, "b": 4.803, "c": 8.081, "β": 106.99}, "minus_measured": {"volume": -0.28, "a": -0.037, "b": -0.054, "c": -0.092, "β": -0.38}, "volume_above_measured_percent": -2.7}, {"method": "MS2", "program": "VASP 6.6.1", "values": {"volume": 10.27, "a": 5.46, "b": 4.834, "c": 8.143, "β": 107.08}, "minus_measured": {"volume": -0.06, "a": 0.006, "b": -0.023, "c": -0.03, "β": -0.29}, "volume_above_measured_percent": -0.6}, {"method": "r²SCAN", "program": "our DFT code", "values": {"volume": 10.23, "a": 5.457, "b": 4.822, "c": 8.134, "β": 107.04}, "minus_measured": {"volume": -0.1, "a": 0.003, "b": -0.035, "c": -0.039, "β": -0.33}, "volume_above_measured_percent": -1.0, "vCPU_hours": 0.14, "longest_run": "Our DFT code, r²SCAN single point with band energies (20 atoms, 48 k-points, bands at 112 k-points): 15 s on 16 vCPUs (Intel Xeon)"}, {"method": "r²SCAN", "program": "VASP 6.6.1", "values": {"volume": 10.24, "a": 5.457, "b": 4.821, "c": 8.138, "β": 106.98}, "minus_measured": {"volume": -0.09, "a": 0.003, "b": -0.036, "c": -0.035, "β": -0.39}, "volume_above_measured_percent": -0.9}, {"method": "r²SCAN", "program": "ABINIT 10.8.3", "values": {"volume": 10.26, "a": 5.46, "b": 4.826, "c": 8.144, "β": 106.98}, "minus_measured": {"volume": -0.07, "a": 0.006, "b": -0.031, "c": -0.029, "β": -0.39}, "volume_above_measured_percent": -0.7}, {"method": "r²SCAN+D3", "program": "our DFT code", "values": {"volume": 9.89, "a": 5.399, "b": 4.76, "c": 8.044, "β": 106.88}, "minus_measured": {"volume": -0.44, "a": -0.055, "b": -0.097, "c": -0.129, "β": -0.49}, "volume_above_measured_percent": -4.3, "vCPU_hours": 0.29, "longest_run": "Our DFT code, r²SCAN+D3 relaxation (20 atoms, 48 k-points, 12 steps): 32 s on 16 vCPUs (AMD EPYC)"}, {"method": "r²SCAN+D4", "program": "our DFT code", "values": {"volume": 10.02, "a": 5.421, "b": 4.781, "c": 8.082, "β": 107.01}, "minus_measured": {"volume": -0.31, "a": -0.033, "b": -0.076, "c": -0.091, "β": -0.36}, "volume_above_measured_percent": -3.1, "vCPU_hours": 0.25, "longest_run": "Our DFT code, r²SCAN+D4 single point (20 atoms, 48 k-points, spin-polarised): 63 s on 4 vCPUs (AMD EPYC)"}, {"method": "r²SCAN+rVV10", "program": "our DFT code", "values": {"volume": 9.89, "a": 5.402, "b": 4.757, "c": 8.044, "β": 106.8}, "minus_measured": {"volume": -0.44, "a": -0.052, "b": -0.1, "c": -0.129, "β": -0.57}, "volume_above_measured_percent": -4.2, "vCPU_hours": 0.16, "longest_run": "Our DFT code, r²SCAN+rVV10 single point with band energies (20 atoms, 48 k-points, bands at 120 k-points): 11 s on 16 vCPUs (Intel Xeon)"}, {"method": "SCAN", "program": "VASP 6.6.1", "values": {"volume": 10.12, "a": 5.441, "b": 4.797, "c": 8.101, "β": 106.85}, "minus_measured": {"volume": -0.21, "a": -0.013, "b": -0.06, "c": -0.072, "β": -0.52}, "volume_above_measured_percent": -2.1}], "hybrid functionals": [{"method": "B3LYP", "program": "our DFT code", "values": {"volume": 10.63, "a": 5.518, "b": 4.904, "c": 8.241, "β": 107.59}, "minus_measured": {"volume": 0.3, "a": 0.064, "b": 0.047, "c": 0.068, "β": 0.22}, "volume_above_measured_percent": 2.9, "vCPU_hours": 0.99, "longest_run": "Our DFT code, B3LYP relaxation (20 atoms, 18 k-points, 8 steps): 2.5 min on 16 vCPUs (AMD EPYC)"}, {"method": "HSE06", "program": "our DFT code", "values": {"volume": 10.48, "a": 5.499, "b": 4.867, "c": 8.201, "β": 107.35}, "minus_measured": {"volume": 0.15, "a": 0.045, "b": 0.01, "c": 0.028, "β": -0.02}, "volume_above_measured_percent": 1.4, "vCPU_hours": 0.3, "longest_run": "Our DFT code, HSE06 relaxation (20 atoms, 18 k-points, 6 steps): 20 s on 16 vCPUs (AMD EPYC)"}, {"method": "HSE06", "program": "VASP 6.6.1", "values": {"volume": 10.48, "a": 5.5, "b": 4.867, "c": 8.199, "β": 107.32}, "minus_measured": {"volume": 0.15, "a": 0.046, "b": 0.01, "c": 0.026, "β": -0.05}, "volume_above_measured_percent": 1.4}, {"method": "HSE06+D3", "program": "our DFT code", "values": {"volume": 9.9, "a": 5.394, "b": 4.768, "c": 8.059, "β": 107.27}, "minus_measured": {"volume": -0.43, "a": -0.06, "b": -0.089, "c": -0.114, "β": -0.1}, "volume_above_measured_percent": -4.2, "vCPU_hours": 1.3, "longest_run": "Our DFT code, HSE06+D3 relaxation (20 atoms, 18 k-points, 11 steps): 2.7 min on 16 vCPUs (AMD EPYC)"}, {"method": "HSEsol", "program": "our DFT code", "values": {"volume": 10.12, "a": 5.444, "b": 4.79, "c": 8.117, "β": 107.03}, "minus_measured": {"volume": -0.21, "a": -0.01, "b": -0.067, "c": -0.056, "β": -0.34}, "volume_above_measured_percent": -2.1, "vCPU_hours": 1.0, "longest_run": "Our DFT code, HSEsol relaxation (20 atoms, 18 k-points, 9 steps): 2.5 min on 16 vCPUs (AMD EPYC)"}, {"method": "PBE0", "program": "our DFT code", "values": {"volume": 10.46, "a": 5.498, "b": 4.864, "c": 8.2, "β": 107.35}, "minus_measured": {"volume": 0.13, "a": 0.044, "b": 0.007, "c": 0.027, "β": -0.02}, "volume_above_measured_percent": 1.3, "vCPU_hours": 0.38, "longest_run": "Our DFT code, PBE0 relaxation (20 atoms, 18 k-points, 6 steps): 30 s on 16 vCPUs (Intel Xeon)"}, {"method": "r²SCAN0", "program": "our DFT code", "values": {"volume": 10.07, "a": 5.427, "b": 4.799, "c": 8.095, "β": 107.22}, "minus_measured": {"volume": -0.26, "a": -0.027, "b": -0.058, "c": -0.078, "β": -0.15}, "volume_above_measured_percent": -2.6, "vCPU_hours": 0.85, "longest_run": "Our DFT code, r²SCAN0 relaxation (20 atoms, 18 k-points, 6 steps): 1.8 min on 16 vCPUs (AMD EPYC)"}, {"method": "r²SCANh", "program": "our DFT code", "values": {"volume": 10.16, "a": 5.445, "b": 4.81, "c": 8.118, "β": 107.09}, "minus_measured": {"volume": -0.17, "a": -0.009, "b": -0.047, "c": -0.055, "β": -0.28}, "volume_above_measured_percent": -1.6, "vCPU_hours": 0.77, "longest_run": "Our DFT code, r²SCANh relaxation (20 atoms, 18 k-points, 4 steps): 94 s on 16 vCPUs (AMD EPYC)"}]}, "without_a_value": [{"methods": ["revTPSS in VASP"], "why": "Our set-up doesn't run it."}, {"methods": ["r²SCAN-L in VASP"], "why": "Our set-up doesn't run it."}, {"methods": ["OFR2 in VASP"], "why": "Our set-up doesn't run it."}]}